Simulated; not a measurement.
{"formula": "AlSb", "space_group": "F-43m", "property": "optical phonons", "units": {"highest phonon at Γ without LO–TO splitting": "cm⁻¹"}, "notes": ["A measured frequency includes anharmonicity, which a harmonic one leaves out, and a mode that the measurement doesn't see can lie higher.", "The starting structure is a measured one from the Crystallography Open Database, with 2 atoms in the primitive cell.", "A method without structure_from relaxed the crystal itself. Its time sums all of its runs on this crystal, with any search of magnetic orders. A method with structure_from starts from that ground state, whose runs its time leaves out, and so does one with relaxed_again_from, which then relaxes the crystal by its own method. Runs on elements and free atoms, which many crystals share, are mostly left out too. Machines differ, so like runs' times can differ severalfold. K-points are counted before symmetry."], "measured": [{"quantity": "highest zone-centre phonon that isn't an LO mode", "value": 322, "conditions": "by Raman scattering, on a film", "source": "Lin et al., Solid State Communications, 1998"}], "calculated": {"learned potentials": [{"method": "PET-MAD, harmonic, on a structure that the potential relaxed and DFT didn't", "program": "the learned potential PET-MAD", "relaxed_again_from": "r²SCAN+rVV10", "calculation": "harmonic phonons in a learned potential", "values": {"highest phonon at Γ without LO–TO splitting": 305}, "minus_measured": {"highest phonon at Γ without LO–TO splitting": -17}, "vCPU_hours": 0.028, "longest_run": "phonopy, phonon spectrum and thermal properties from given force constants (2 atoms): 2 s on 4 vCPUs (AMD EPYC)"}, {"method": "PET-OMAD, harmonic, on a structure that the potential relaxed and DFT didn't", "program": "the learned potential PET-OMAD", "relaxed_again_from": "r²SCAN+rVV10", "calculation": "harmonic phonons in a learned potential", "values": {"highest phonon at Γ without LO–TO splitting": 309}, "minus_measured": {"highest phonon at Γ without LO–TO splitting": -13}, "vCPU_hours": 0.021, "longest_run": "phonopy, phonon spectrum and thermal properties from given force constants (2 atoms): 2 s on 4 vCPUs (AMD EPYC)"}, {"method": "PET-OMat, harmonic, on a structure that the potential relaxed and DFT didn't", "program": "the learned potential PET-OMat", "relaxed_again_from": "r²SCAN+rVV10", "calculation": "harmonic phonons in a learned potential", "values": {"highest phonon at Γ without LO–TO splitting": 304}, "minus_measured": {"highest phonon at Γ without LO–TO splitting": -18}, "vCPU_hours": 0.021, "longest_run": "phonopy, phonon spectrum and thermal properties from given force constants (2 atoms): 2 s on 4 vCPUs (AMD EPYC)"}], "the local density approximation": [{"method": "LDA", "program": "our DFT code", "structure_from": "LDA", "calculation": "lattice dynamics at Γ", "values": {"highest phonon at Γ without LO–TO splitting": 316}, "minus_measured": {"highest phonon at Γ without LO–TO splitting": -6}, "vCPU_hours": 0.0033, "longest_run": "Our DFT code, LDA DFPT Γ-point phonons with their ground state (2 atoms, 7×7×7 k-mesh): 3 s on 4 vCPUs (Intel Xeon)"}], "GGAs": [{"method": "AM05", "program": "VASP 6.6.1", "structure_from": "AM05", "calculation": "lattice dynamics at Γ", "values": {"highest phonon at Γ without LO–TO splitting": 310}, "minus_measured": {"highest phonon at Γ without LO–TO splitting": -12}}, {"method": "BLYP", "program": "our DFT code", "structure_from": "BLYP", "calculation": "lattice dynamics at Γ", "values": {"highest phonon at Γ without LO–TO splitting": 290}, "minus_measured": {"highest phonon at Γ without LO–TO splitting": -32}, "vCPU_hours": 0.0056, "longest_run": "Our DFT code, BLYP DFPT Γ-point phonons with their ground state (2 atoms, 7×7×7 k-mesh): 5 s on 4 vCPUs (Intel Xeon)"}, {"method": "PBE", "program": "our DFT code", "structure_from": "PBE", "calculation": "lattice dynamics at Γ", "values": {"highest phonon at Γ without LO–TO splitting": 304}, "minus_measured": {"highest phonon at Γ without LO–TO splitting": -18}, "vCPU_hours": 0.0033, "longest_run": "Our DFT code, PBE DFPT Γ-point phonons with their ground state (2 atoms, 7×7×7 k-mesh): 3 s on 4 vCPUs (Intel Xeon)"}, {"method": "PBEsol", "program": "our DFT code", "structure_from": "PBEsol", "calculation": "lattice dynamics at Γ", "values": {"highest phonon at Γ without LO–TO splitting": 311}, "minus_measured": {"highest phonon at Γ without LO–TO splitting": -11}, "vCPU_hours": 0.0033, "longest_run": "Our DFT code, PBEsol DFPT Γ-point phonons with their ground state (2 atoms, 7×7×7 k-mesh): 3 s on 4 vCPUs (Intel Xeon)"}, {"method": "revPBE", "program": "our DFT code", "structure_from": "revPBE", "calculation": "lattice dynamics at Γ", "values": {"highest phonon at Γ without LO–TO splitting": 300}, "minus_measured": {"highest phonon at Γ without LO–TO splitting": -22}, "vCPU_hours": 0.0033, "longest_run": "Our DFT code, revPBE DFPT Γ-point phonons with their ground state (2 atoms, 7×7×7 k-mesh): 3 s on 4 vCPUs (Intel Xeon)"}, {"method": "RPBE", "program": "our DFT code", "structure_from": "RPBE", "calculation": "lattice dynamics at Γ", "values": {"highest phonon at Γ without LO–TO splitting": 299}, "minus_measured": {"highest phonon at Γ without LO–TO splitting": -23}, "vCPU_hours": 0.0033, "longest_run": "Our DFT code, RPBE DFPT Γ-point phonons with their ground state (2 atoms, 7×7×7 k-mesh): 3 s on 4 vCPUs (Intel Xeon)"}], "GGAs with dispersion forces": [{"method": "BEEF-vdW", "program": "VASP 6.6.1", "structure_from": "BEEF-vdW", "calculation": "lattice dynamics at Γ", "values": {"highest phonon at Γ without LO–TO splitting": 303}, "minus_measured": {"highest phonon at Γ without LO–TO splitting": -19}}, {"method": "optB86b-vdW", "program": "VASP 6.6.1", "structure_from": "optB86b-vdW", "calculation": "lattice dynamics at Γ", "values": {"highest phonon at Γ without LO–TO splitting": 308}, "minus_measured": {"highest phonon at Γ without LO–TO splitting": -14}}, {"method": "optB88-vdW", "program": "VASP 6.6.1", "structure_from": "optB88-vdW", "calculation": "lattice dynamics at Γ", "values": {"highest phonon at Γ without LO–TO splitting": 304}, "minus_measured": {"highest phonon at Γ without LO–TO splitting": -18}}, {"method": "PBE+D3", "program": "our DFT code", "structure_from": "PBE+D3", "calculation": "lattice dynamics at Γ", "values": {"highest phonon at Γ without LO–TO splitting": 316}, "minus_measured": {"highest phonon at Γ without LO–TO splitting": -6}, "vCPU_hours": 0.0022, "longest_run": "Our DFT code, PBE+D3 DFPT Γ-point phonons with their ground state (2 atoms, 6×6×6 k-mesh): 2 s on 4 vCPUs (Intel Xeon)"}, {"method": "rev-vdW-DF2", "program": "VASP 6.6.1", "structure_from": "rev-vdW-DF2", "calculation": "lattice dynamics at Γ", "values": {"highest phonon at Γ without LO–TO splitting": 307}, "minus_measured": {"highest phonon at Γ without LO–TO splitting": -15}}, {"method": "revPBE+D3", "program": "our DFT code", "structure_from": "revPBE+D3", "calculation": "lattice dynamics at Γ", "values": {"highest phonon at Γ without LO–TO splitting": 324}, "minus_measured": {"highest phonon at Γ without LO–TO splitting": 2}, "vCPU_hours": 0.0044, "longest_run": "Our DFT code, revPBE+D3 DFPT Γ-point phonons with their ground state (2 atoms, 7×7×7 k-mesh): 4 s on 4 vCPUs (Intel Xeon)"}, {"method": "rVV10", "program": "VASP 6.6.1", "structure_from": "rVV10", "calculation": "lattice dynamics at Γ", "values": {"highest phonon at Γ without LO–TO splitting": 300}, "minus_measured": {"highest phonon at Γ without LO–TO splitting": -22}}, {"method": "vdW-DF-cx", "program": "VASP 6.6.1", "structure_from": "vdW-DF-cx", "calculation": "lattice dynamics at Γ", "values": {"highest phonon at Γ without LO–TO splitting": 311}, "minus_measured": {"highest phonon at Γ without LO–TO splitting": -11}}, {"method": "vdW-DF2", "program": "VASP 6.6.1", "structure_from": "vdW-DF2", "calculation": "lattice dynamics at Γ", "values": {"highest phonon at Γ without LO–TO splitting": 286}, "minus_measured": {"highest phonon at Γ without LO–TO splitting": -36}}, {"method": "vdW-DF3-opt2", "program": "VASP 6.6.1", "structure_from": "vdW-DF3-opt2", "calculation": "lattice dynamics at Γ", "values": {"highest phonon at Γ without LO–TO splitting": 308}, "minus_measured": {"highest phonon at Γ without LO–TO splitting": -14}}], "meta-GGAs": [{"method": "LAK", "program": "VASP 6.6.1", "structure_from": "LAK", "calculation": "lattice dynamics at Γ", "values": {"highest phonon at Γ without LO–TO splitting": 317}, "minus_measured": {"highest phonon at Γ without LO–TO splitting": -5}}, {"method": "MS2", "program": "VASP 6.6.1", "structure_from": "MS2", "calculation": "lattice dynamics at Γ", "values": {"highest phonon at Γ without LO–TO splitting": 323}, "minus_measured": {"highest phonon at Γ without LO–TO splitting": 1}}, {"method": "OFR2", "program": "VASP 6.6.1", "structure_from": "OFR2", "calculation": "lattice dynamics at Γ", "values": {"highest phonon at Γ without LO–TO splitting": 316}, "minus_measured": {"highest phonon at Γ without LO–TO splitting": -6}}, {"method": "r²SCAN", "program": "our DFT code", "structure_from": "r²SCAN", "calculation": "lattice dynamics at Γ", "values": {"highest phonon at Γ without LO–TO splitting": 314}, "minus_measured": {"highest phonon at Γ without LO–TO splitting": -8}, "vCPU_hours": 0.0067, "longest_run": "Our DFT code, r²SCAN DFPT Γ-point phonons with their ground state (2 atoms, 6×6×6 k-mesh): 6 s on 4 vCPUs (Intel Xeon)"}, {"method": "r²SCAN+D3", "program": "our DFT code", "structure_from": "r²SCAN+D3", "calculation": "lattice dynamics at Γ", "values": {"highest phonon at Γ without LO–TO splitting": 319}, "minus_measured": {"highest phonon at Γ without LO–TO splitting": -3}, "vCPU_hours": 0.0056, "longest_run": "Our DFT code, r²SCAN+D3 DFPT Γ-point phonons with their ground state (2 atoms, 6×6×6 k-mesh): 5 s on 4 vCPUs (Intel Xeon)"}, {"method": "r²SCAN+D4", "program": "our DFT code", "structure_from": "r²SCAN+D4", "calculation": "lattice dynamics at Γ", "values": {"highest phonon at Γ without LO–TO splitting": 318}, "minus_measured": {"highest phonon at Γ without LO–TO splitting": -4}, "vCPU_hours": 0.0044, "longest_run": "Our DFT code, r²SCAN+D4 finite-difference Γ-point phonons with their ground state (2 atoms, 6×6×6 k-mesh): 4 s on 4 vCPUs (Intel Xeon)"}, {"method": "r²SCAN+rVV10", "program": "our DFT code", "structure_from": "r²SCAN+rVV10", "calculation": "lattice dynamics at Γ", "values": {"highest phonon at Γ without LO–TO splitting": 317}, "minus_measured": {"highest phonon at Γ without LO–TO splitting": -5}, "vCPU_hours": 0.013, "longest_run": "Our DFT code, r²SCAN+rVV10 finite-difference Γ-point phonons with their ground state (2 atoms, 6×6×6 k-mesh): 12 s on 4 vCPUs (Intel Xeon)"}, {"method": "SCAN", "program": "VASP 6.6.1", "structure_from": "SCAN", "calculation": "lattice dynamics at Γ", "values": {"highest phonon at Γ without LO–TO splitting": 318}, "minus_measured": {"highest phonon at Γ without LO–TO splitting": -4}}], "hybrid functionals": [{"method": "B3LYP", "program": "our DFT code", "structure_from": "B3LYP", "calculation": "lattice dynamics at Γ", "values": {"highest phonon at Γ without LO–TO splitting": 307}, "minus_measured": {"highest phonon at Γ without LO–TO splitting": -15}, "vCPU_hours": 0.11, "longest_run": "Our DFT code, B3LYP DFPT Γ-point phonons with their ground state (2 atoms, 6×6×6 k-mesh): 24 s on 16 vCPUs (Intel Xeon)"}, {"method": "HSE06", "program": "our DFT code", "structure_from": "HSE06", "calculation": "lattice dynamics at Γ", "values": {"highest phonon at Γ without LO–TO splitting": 319}, "minus_measured": {"highest phonon at Γ without LO–TO splitting": -3}, "vCPU_hours": 0.089, "longest_run": "Our DFT code, HSE06 DFPT Γ-point phonons with their ground state (2 atoms, 6×6×6 k-mesh): 20 s on 16 vCPUs (Intel Xeon)"}, {"method": "HSE06+D3", "program": "our DFT code", "structure_from": "HSE06+D3", "calculation": "lattice dynamics at Γ", "values": {"highest phonon at Γ without LO–TO splitting": 333}, "minus_measured": {"highest phonon at Γ without LO–TO splitting": 11}, "vCPU_hours": 0.58, "longest_run": "Our DFT code, HSE06+D3 DFPT Γ-point phonons with their ground state (2 atoms, 7×7×7 k-mesh): 2.2 min on 16 vCPUs (Intel Xeon)"}, {"method": "HSEsol", "program": "our DFT code", "structure_from": "HSEsol", "calculation": "lattice dynamics at Γ", "values": {"highest phonon at Γ without LO–TO splitting": 323}, "minus_measured": {"highest phonon at Γ without LO–TO splitting": 1}, "vCPU_hours": 0.093, "longest_run": "Our DFT code, HSEsol DFPT Γ-point phonons with their ground state (2 atoms, 6×6×6 k-mesh): 21 s on 16 vCPUs (Intel Xeon)"}, {"method": "PBE0", "program": "our DFT code", "structure_from": "PBE0", "calculation": "lattice dynamics at Γ", "values": {"highest phonon at Γ without LO–TO splitting": 321}, "minus_measured": {"highest phonon at Γ without LO–TO splitting": -1}, "vCPU_hours": 0.43, "longest_run": "Our DFT code, PBE0 DFPT Γ-point phonons with their ground state (2 atoms, 6×6×6 k-mesh): 97 s on 16 vCPUs (Intel Xeon)"}, {"method": "r²SCAN0", "program": "our DFT code", "structure_from": "r²SCAN0", "calculation": "lattice dynamics at Γ", "values": {"highest phonon at Γ without LO–TO splitting": 324}, "minus_measured": {"highest phonon at Γ without LO–TO splitting": 2}, "vCPU_hours": 0.11, "longest_run": "Our DFT code, r²SCAN0 DFPT Γ-point phonons with their ground state (2 atoms, 6×6×6 k-mesh): 24 s on 16 vCPUs (Intel Xeon)"}, {"method": "r²SCANh", "program": "our DFT code", "structure_from": "r²SCANh", "calculation": "lattice dynamics at Γ", "values": {"highest phonon at Γ without LO–TO splitting": 318}, "minus_measured": {"highest phonon at Γ without LO–TO splitting": -4}, "vCPU_hours": 0.093, "longest_run": "Our DFT code, r²SCANh DFPT Γ-point phonons with their ground state (2 atoms, 6×6×6 k-mesh): 21 s on 16 vCPUs (Intel Xeon)"}]}, "without_a_value": [{"methods": ["lattice dynamics at Γ, on r²SCAN-L in VASP"], "why": "It gave no result. The electrons did not reach self-consistency in VASP."}]}